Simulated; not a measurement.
{"formula": "HgTe", "space_group": "F-43m", "property": "optical phonons", "units": {"highest phonon at Γ without LO–TO splitting": "cm⁻¹"}, "notes": ["A measured frequency includes anharmonicity, which a harmonic one leaves out, and a mode that the measurement doesn't see can lie higher.", "The starting structure is a measured one from the Crystallography Open Database, with 2 atoms in the primitive cell.", "A method without structure_from relaxed the crystal itself. Its time sums all of its runs on this crystal, with any search of magnetic orders. A method with structure_from starts from that ground state, whose runs its time leaves out, and so does one with relaxed_again_from, which then relaxes the crystal by its own method. Runs on elements and free atoms, which many crystals share, are mostly left out too. Machines differ, so like runs' times can differ severalfold. K-points are counted before symmetry."], "measured": [{"quantity": "highest zone-centre phonon that isn't an LO mode", "value": 116, "conditions": "the TO mode, at 1.6 K, by Raman spectroscopy", "source": "quoted by Cardona et al., arXiv:0908.2634, 2009"}], "calculated": {"learned potentials": [{"method": "PET-MAD, harmonic, on a structure that the potential relaxed and DFT didn't", "program": "the learned potential PET-MAD", "relaxed_again_from": "r²SCAN+rVV10", "calculation": "harmonic phonons in a learned potential", "values": {"highest phonon at Γ without LO–TO splitting": 97.9}, "minus_measured": {"highest phonon at Γ without LO–TO splitting": -18.1}, "vCPU_hours": 0.031, "longest_run": "phonopy, phonon spectrum and thermal properties from given force constants (2 atoms): 2 s on 4 vCPUs (AMD EPYC)"}, {"method": "PET-OMAD, harmonic, on a structure that the potential relaxed and DFT didn't", "program": "the learned potential PET-OMAD", "relaxed_again_from": "r²SCAN+rVV10", "calculation": "harmonic phonons in a learned potential", "caution": "Some of these results are doubtful; see the notes after them.", "values": {"highest phonon at Γ without LO–TO splitting": 109}, "minus_measured": {"highest phonon at Γ without LO–TO splitting": -7}, "vCPU_hours": 0.019, "longest_run": "phonopy, phonon spectrum and thermal properties from given force constants (2 atoms): 2 s on 4 vCPUs (AMD EPYC)", "notes_on_the_results": {"notes": ["Stability: there are imaginary modes at 3 of the 11 wavevectors that were calculated.", "With every imaginary mode, which is 3.2% of all, taken as a real one of the same size, the sums over the zone give a mean frequency of 79 cm⁻¹, a zero-point energy of 14.6 meV per atom, and at 298 K an entropy of 60.1 and a heat capacity of 24.5 J/(K·mol of atoms)."]}}, {"method": "PET-OMat, harmonic, on a structure that the potential relaxed and DFT didn't", "program": "the learned potential PET-OMat", "relaxed_again_from": "r²SCAN+rVV10", "calculation": "harmonic phonons in a learned potential", "values": {"highest phonon at Γ without LO–TO splitting": 102}, "minus_measured": {"highest phonon at Γ without LO–TO splitting": -14}, "vCPU_hours": 0.021, "longest_run": "phonopy, phonon dispersion from given force constants (2 atoms): 2 s on 4 vCPUs (AMD EPYC)"}], "the local density approximation": [{"method": "LDA", "program": "our DFT code", "structure_from": "LDA", "calculation": "lattice dynamics at Γ", "values": {"highest phonon at Γ without LO–TO splitting": 116}, "minus_measured": {"highest phonon at Γ without LO–TO splitting": 0}, "vCPU_hours": 0.036, "longest_run": "Our DFT code, LDA DFPT Γ-point phonons with their ground state (2 atoms, 15×15×15 k-mesh): 32 s on 4 vCPUs (Intel Xeon)"}], "GGAs": [{"method": "AM05", "program": "VASP 6.6.1", "structure_from": "AM05", "calculation": "lattice dynamics at Γ", "values": {"highest phonon at Γ without LO–TO splitting": 104}, "minus_measured": {"highest phonon at Γ without LO–TO splitting": -12}}, {"method": "BLYP", "program": "our DFT code", "structure_from": "BLYP", "calculation": "lattice dynamics at Γ", "values": {"highest phonon at Γ without LO–TO splitting": 81.8}, "minus_measured": {"highest phonon at Γ without LO–TO splitting": -34.2}, "vCPU_hours": 0.048, "longest_run": "Our DFT code, BLYP DFPT Γ-point phonons with their ground state (2 atoms, 14×14×14 k-mesh): 43 s on 4 vCPUs (Intel Xeon)"}, {"method": "PBE", "program": "our DFT code", "structure_from": "PBE", "calculation": "lattice dynamics at Γ", "values": {"highest phonon at Γ without LO–TO splitting": 96.5}, "minus_measured": {"highest phonon at Γ without LO–TO splitting": -19.5}, "vCPU_hours": 0.034, "longest_run": "Our DFT code, PBE DFPT Γ-point phonons with their ground state (2 atoms, 14×14×14 k-mesh): 31 s on 4 vCPUs (Intel Xeon)"}, {"method": "PBEsol", "program": "our DFT code", "structure_from": "PBEsol", "calculation": "lattice dynamics at Γ", "values": {"highest phonon at Γ without LO–TO splitting": 109}, "minus_measured": {"highest phonon at Γ without LO–TO splitting": -7}, "vCPU_hours": 0.031, "longest_run": "Our DFT code, PBEsol DFPT Γ-point phonons with their ground state (2 atoms, 14×14×14 k-mesh): 28 s on 4 vCPUs (Intel Xeon)"}, {"method": "revPBE", "program": "our DFT code", "structure_from": "revPBE", "calculation": "lattice dynamics at Γ", "values": {"highest phonon at Γ without LO–TO splitting": 88.8}, "minus_measured": {"highest phonon at Γ without LO–TO splitting": -27.2}, "vCPU_hours": 0.072, "longest_run": "Our DFT code, revPBE DFPT Γ-point phonons with their ground state (2 atoms, 14×14×14 k-mesh): 65 s on 4 vCPUs (Intel Xeon)"}, {"method": "RPBE", "program": "our DFT code", "structure_from": "RPBE", "calculation": "lattice dynamics at Γ", "values": {"highest phonon at Γ without LO–TO splitting": 85.9}, "minus_measured": {"highest phonon at Γ without LO–TO splitting": -30.1}, "vCPU_hours": 0.039, "longest_run": "Our DFT code, RPBE DFPT Γ-point phonons with their ground state (2 atoms, 14×14×14 k-mesh): 35 s on 4 vCPUs (Intel Xeon)"}], "GGAs with dispersion forces": [{"method": "BEEF-vdW", "program": "VASP 6.6.1", "structure_from": "BEEF-vdW", "calculation": "lattice dynamics at Γ", "values": {"highest phonon at Γ without LO–TO splitting": 89.7}, "minus_measured": {"highest phonon at Γ without LO–TO splitting": -26.3}}, {"method": "optB86b-vdW", "program": "VASP 6.6.1", "structure_from": "optB86b-vdW", "calculation": "lattice dynamics at Γ", "values": {"highest phonon at Γ without LO–TO splitting": 103}, "minus_measured": {"highest phonon at Γ without LO–TO splitting": -13}}, {"method": "optB88-vdW", "program": "VASP 6.6.1", "structure_from": "optB88-vdW", "calculation": "lattice dynamics at Γ", "values": {"highest phonon at Γ without LO–TO splitting": 99.5}, "minus_measured": {"highest phonon at Γ without LO–TO splitting": -16.5}}, {"method": "PBE+D3", "program": "our DFT code", "structure_from": "PBE+D3", "calculation": "lattice dynamics at Γ", "values": {"highest phonon at Γ without LO–TO splitting": 108}, "minus_measured": {"highest phonon at Γ without LO–TO splitting": -8}, "vCPU_hours": 0.031, "longest_run": "Our DFT code, PBE+D3 DFPT Γ-point phonons with their ground state (2 atoms, 14×14×14 k-mesh): 28 s on 4 vCPUs (Intel Xeon)"}, {"method": "rev-vdW-DF2", "program": "VASP 6.6.1", "structure_from": "rev-vdW-DF2", "calculation": "lattice dynamics at Γ", "values": {"highest phonon at Γ without LO–TO splitting": 102}, "minus_measured": {"highest phonon at Γ without LO–TO splitting": -14}}, {"method": "revPBE+D3", "program": "our DFT code", "structure_from": "revPBE+D3", "calculation": "lattice dynamics at Γ", "values": {"highest phonon at Γ without LO–TO splitting": 112}, "minus_measured": {"highest phonon at Γ without LO–TO splitting": -4}, "vCPU_hours": 0.041, "longest_run": "Our DFT code, revPBE+D3 DFPT Γ-point phonons with their ground state (2 atoms, 14×14×14 k-mesh): 37 s on 4 vCPUs (Intel Xeon)"}, {"method": "rVV10", "program": "VASP 6.6.1", "structure_from": "rVV10", "calculation": "lattice dynamics at Γ", "values": {"highest phonon at Γ without LO–TO splitting": 99.6}, "minus_measured": {"highest phonon at Γ without LO–TO splitting": -16.4}}, {"method": "vdW-DF-cx", "program": "VASP 6.6.1", "structure_from": "vdW-DF-cx", "calculation": "lattice dynamics at Γ", "values": {"highest phonon at Γ without LO–TO splitting": 107}, "minus_measured": {"highest phonon at Γ without LO–TO splitting": -9}}, {"method": "vdW-DF2", "program": "VASP 6.6.1", "structure_from": "vdW-DF2", "calculation": "lattice dynamics at Γ", "values": {"highest phonon at Γ without LO–TO splitting": 81.5}, "minus_measured": {"highest phonon at Γ without LO–TO splitting": -34.5}}, {"method": "vdW-DF3-opt2", "program": "VASP 6.6.1", "structure_from": "vdW-DF3-opt2", "calculation": "lattice dynamics at Γ", "values": {"highest phonon at Γ without LO–TO splitting": 104}, "minus_measured": {"highest phonon at Γ without LO–TO splitting": -12}}], "meta-GGAs": [{"method": "LAK", "program": "VASP 6.6.1", "structure_from": "LAK", "calculation": "lattice dynamics at Γ", "values": {"highest phonon at Γ without LO–TO splitting": 83.3}, "minus_measured": {"highest phonon at Γ without LO–TO splitting": -32.7}}, {"method": "MS2", "program": "VASP 6.6.1", "structure_from": "MS2", "calculation": "lattice dynamics at Γ", "values": {"highest phonon at Γ without LO–TO splitting": 107}, "minus_measured": {"highest phonon at Γ without LO–TO splitting": -9}}, {"method": "OFR2", "program": "VASP 6.6.1", "structure_from": "OFR2", "calculation": "lattice dynamics at Γ", "values": {"highest phonon at Γ without LO–TO splitting": 106}, "minus_measured": {"highest phonon at Γ without LO–TO splitting": -10}}, {"method": "revTPSS", "program": "VASP 6.6.1", "structure_from": "revTPSS", "calculation": "lattice dynamics at Γ", "values": {"highest phonon at Γ without LO–TO splitting": 98.1}, "minus_measured": {"highest phonon at Γ without LO–TO splitting": -17.9}}, {"method": "r²SCAN", "program": "our DFT code", "structure_from": "r²SCAN", "calculation": "lattice dynamics at Γ", "values": {"highest phonon at Γ without LO–TO splitting": 101}, "minus_measured": {"highest phonon at Γ without LO–TO splitting": -15}, "vCPU_hours": 0.45, "longest_run": "Our DFT code, r²SCAN DFPT Γ-point phonons with their ground state (2 atoms, 14×14×14 k-mesh): 1.7 min on 16 vCPUs (Intel Xeon)"}, {"method": "r²SCAN+D3", "program": "our DFT code", "structure_from": "r²SCAN+D3", "calculation": "lattice dynamics at Γ", "values": {"highest phonon at Γ without LO–TO splitting": 105}, "minus_measured": {"highest phonon at Γ without LO–TO splitting": -11}, "vCPU_hours": 0.44, "longest_run": "Our DFT code, r²SCAN+D3 DFPT Γ-point phonons with their ground state (2 atoms, 14×14×14 k-mesh): 99 s on 16 vCPUs (Intel Xeon)"}, {"method": "r²SCAN+D4", "program": "our DFT code", "structure_from": "r²SCAN+D4", "calculation": "lattice dynamics at Γ", "values": {"highest phonon at Γ without LO–TO splitting": 104}, "minus_measured": {"highest phonon at Γ without LO–TO splitting": -12}, "vCPU_hours": 0.11, "longest_run": "Our DFT code, r²SCAN+D4 finite-difference Γ-point phonons with their ground state (2 atoms, 14×14×14 k-mesh): 25 s on 16 vCPUs (Intel Xeon)"}, {"method": "r²SCAN+rVV10", "program": "our DFT code", "structure_from": "r²SCAN+rVV10", "calculation": "lattice dynamics at Γ", "values": {"highest phonon at Γ without LO–TO splitting": 106}, "minus_measured": {"highest phonon at Γ without LO–TO splitting": -10}, "vCPU_hours": 0.18, "longest_run": "Our DFT code, r²SCAN+rVV10 finite-difference Γ-point phonons with their ground state (2 atoms, 14×14×14 k-mesh): 40 s on 16 vCPUs (Intel Xeon)"}], "hybrid functionals": [{"method": "B3LYP", "program": "our DFT code", "structure_from": "B3LYP", "calculation": "lattice dynamics at Γ", "values": {"highest phonon at Γ without LO–TO splitting": 90.2}, "minus_measured": {"highest phonon at Γ without LO–TO splitting": -25.8}, "vCPU_hours": 3.3, "longest_run": "Our DFT code, B3LYP finite-difference Γ-point phonons with their ground state (2 atoms, 14×14×14 k-mesh): 6.1 min on 32 vCPUs (Intel Xeon)"}, {"method": "HSE06", "program": "our DFT code", "structure_from": "HSE06", "calculation": "lattice dynamics at Γ", "values": {"highest phonon at Γ without LO–TO splitting": 104}, "minus_measured": {"highest phonon at Γ without LO–TO splitting": -12}, "vCPU_hours": 1.3, "longest_run": "Our DFT code, HSE06 finite-difference Γ-point phonons with their ground state (2 atoms, 14×14×14 k-mesh): 2.4 min on 32 vCPUs (AMD EPYC)"}, {"method": "HSE06+D3", "program": "our DFT code", "structure_from": "HSE06+D3", "calculation": "lattice dynamics at Γ", "values": {"highest phonon at Γ without LO–TO splitting": 117}, "minus_measured": {"highest phonon at Γ without LO–TO splitting": 1}, "vCPU_hours": 2.7, "longest_run": "Our DFT code, HSE06+D3 finite-difference Γ-point phonons with their ground state (2 atoms, 15×15×15 k-mesh): 5.0 min on 32 vCPUs (Intel Xeon)"}, {"method": "HSEsol", "program": "our DFT code", "structure_from": "HSEsol", "calculation": "lattice dynamics at Γ", "values": {"highest phonon at Γ without LO–TO splitting": 113}, "minus_measured": {"highest phonon at Γ without LO–TO splitting": -3}, "vCPU_hours": 2.4, "longest_run": "Our DFT code, HSEsol finite-difference Γ-point phonons with their ground state (2 atoms, 14×14×14 k-mesh): 4.5 min on 32 vCPUs (Intel Xeon)"}, {"method": "PBE0", "program": "our DFT code", "structure_from": "PBE0", "calculation": "lattice dynamics at Γ", "values": {"highest phonon at Γ without LO–TO splitting": 99.9}, "minus_measured": {"highest phonon at Γ without LO–TO splitting": -16.1}, "vCPU_hours": 1.2, "longest_run": "Our DFT code, PBE0 DFPT Γ-point phonons with their ground state (2 atoms, 8×8×8 k-mesh): 2.3 min on 32 vCPUs (Intel Xeon)"}, {"method": "r²SCAN0", "program": "our DFT code", "structure_from": "r²SCAN0", "calculation": "lattice dynamics at Γ", "values": {"highest phonon at Γ without LO–TO splitting": 105}, "minus_measured": {"highest phonon at Γ without LO–TO splitting": -11}, "vCPU_hours": 0.92, "longest_run": "Our DFT code, r²SCAN0 DFPT Γ-point phonons with their ground state (2 atoms, 8×8×8 k-mesh): 1.7 min on 32 vCPUs (Intel Xeon)"}, {"method": "r²SCANh", "program": "our DFT code", "structure_from": "r²SCANh", "calculation": "lattice dynamics at Γ", "values": {"highest phonon at Γ without LO–TO splitting": 102}, "minus_measured": {"highest phonon at Γ without LO–TO splitting": -14}, "vCPU_hours": 1.8, "longest_run": "Our DFT code, r²SCANh finite-difference Γ-point phonons with their ground state (2 atoms, 14×14×14 k-mesh): 3.3 min on 32 vCPUs (Intel Xeon)"}]}, "without_a_value": [{"methods": ["lattice dynamics at Γ, on r²SCAN-L in VASP"], "why": "It gave no result. The electrons did not reach self-consistency in VASP."}]}